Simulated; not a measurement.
{"formula": "Li2WO3(TeO3)", "space_group": "P2_1/c", "property": "cell", "units": {"volume": "Å³ per atom", "a": "Å", "b": "Å", "c": "Å", "β": "degrees"}, "notes": ["The measured volume is a single paper's, mostly at room temperature, and other papers' can differ from it by 1 or 2%.", "A calculated cell leaves out zero-point and thermal expansion, unless its method names them.", "The starting structure is a measured one from the Crystallography Open Database, with 40 atoms in the primitive cell.", "The ground states with a U are in PBE+U (U = 6.2 eV on W).", "The measured cell has been carried to the calculated one's setting, which needn't be its paper's.", "A method without structure_from relaxed the crystal itself. Its time sums all of its runs on this crystal, with any search of magnetic orders. A method with structure_from starts from that ground state, whose runs its time leaves out, and so does one with relaxed_again_from, which then relaxes the crystal by its own method. Runs on elements and free atoms, which many crystals share, are mostly left out too. Machines differ, so like runs' times can differ severalfold. K-points are counted before symmetry."], "measured": [{"quantity": "volume", "value": 12.21, "conditions": "at 293 K", "source": "Nguyen and Halasyamani, Inorganic Chemistry, 2012; COD 4330276"}, {"quantity": "a", "value": 5.395, "conditions": "at 293 K", "source": "Nguyen and Halasyamani, Inorganic Chemistry, 2012; COD 4330276"}, {"quantity": "b", "value": 12.944, "conditions": "at 293 K", "source": "Nguyen and Halasyamani, Inorganic Chemistry, 2012; COD 4330276"}, {"quantity": "c", "value": 8.527, "conditions": "at 293 K", "source": "Nguyen and Halasyamani, Inorganic Chemistry, 2012; COD 4330276"}, {"quantity": "β", "value": 124.87, "conditions": "at 293 K", "source": "Nguyen and Halasyamani, Inorganic Chemistry, 2012; COD 4330276"}], "calculated": {"the local density approximation": [{"method": "LDA", "program": "our DFT code", "values": {"volume": 11.39, "a": 5.276, "b": 12.72, "c": 8.332, "β": 125.42}, "minus_measured": {"volume": -0.82, "a": -0.119, "b": -0.224, "c": -0.195, "β": 0.55}, "volume_above_measured_percent": -6.7, "vCPU_hours": 0.44, "longest_run": "Our DFT code, LDA relaxation (40 atoms, 20 k-points, 13 steps): 44 s on 16 vCPUs (AMD EPYC)"}], "GGAs": [{"method": "AM05", "program": "VASP 6.6.1", "values": {"volume": 12.29, "a": 5.374, "b": 13.072, "c": 8.555, "β": 125.14}, "minus_measured": {"volume": 0.08, "a": -0.021, "b": 0.128, "c": 0.028, "β": 0.27}, "volume_above_measured_percent": 0.6}, {"method": "BLYP", "program": "our DFT code", "values": {"volume": 13.36, "a": 5.497, "b": 13.625, "c": 8.675, "β": 124.66}, "minus_measured": {"volume": 1.15, "a": 0.102, "b": 0.681, "c": 0.148, "β": -0.21}, "volume_above_measured_percent": 9.4, "vCPU_hours": 0.34, "longest_run": "Our DFT code, BLYP single point (40 atoms, 20 k-points, spin-polarised): 58 s on 4 vCPUs (Intel Xeon)"}, {"method": "PBE", "program": "VASP 6.6.1", "values": {"volume": 12.71, "a": 5.43, "b": 13.26, "c": 8.617, "β": 124.99}, "minus_measured": {"volume": 0.5, "a": 0.035, "b": 0.316, "c": 0.09, "β": 0.12}, "volume_above_measured_percent": 4.0}, {"method": "PBE", "program": "our DFT code", "values": {"volume": 12.72, "a": 5.43, "b": 13.284, "c": 8.609, "β": 125}, "minus_measured": {"volume": 0.51, "a": 0.035, "b": 0.34, "c": 0.082, "β": 0.13}, "volume_above_measured_percent": 4.1, "vCPU_hours": 0.56, "longest_run": "Our DFT code, PBE single point with band energies (40 atoms, 20 k-points, bands at 79 k-points): 68 s on 16 vCPUs (Intel Xeon)"}, {"method": "PBEsol", "program": "our DFT code", "values": {"volume": 12.03, "a": 5.351, "b": 12.959, "c": 8.493, "β": 125.24}, "minus_measured": {"volume": -0.18, "a": -0.044, "b": 0.015, "c": -0.034, "β": 0.37}, "volume_above_measured_percent": -1.5, "vCPU_hours": 0.43, "longest_run": "Our DFT code, PBEsol single point (40 atoms, 20 k-points, spin-polarised): 56 s on 4 vCPUs (Intel Xeon)"}, {"method": "PBEsol", "program": "VASP 6.6.1", "values": {"volume": 12.01, "a": 5.351, "b": 12.939, "c": 8.498, "β": 125.23}, "minus_measured": {"volume": -0.2, "a": -0.044, "b": -0.005, "c": -0.029, "β": 0.36}, "volume_above_measured_percent": -1.6}, {"method": "revPBE", "program": "our DFT code", "values": {"volume": 13.35, "a": 5.491, "b": 13.538, "c": 8.723, "β": 124.58}, "minus_measured": {"volume": 1.14, "a": 0.096, "b": 0.594, "c": 0.196, "β": -0.29}, "volume_above_measured_percent": 9.3, "vCPU_hours": 0.35, "longest_run": "Our DFT code, revPBE single point (40 atoms, 20 k-points, spin-polarised): 56 s on 4 vCPUs (Intel Xeon)"}, {"method": "RPBE", "program": "our DFT code", "values": {"volume": 13.51, "a": 5.506, "b": 13.611, "c": 8.743, "β": 124.45}, "minus_measured": {"volume": 1.3, "a": 0.111, "b": 0.667, "c": 0.216, "β": -0.42}, "volume_above_measured_percent": 10.6, "vCPU_hours": 0.35, "longest_run": "Our DFT code, RPBE single point (40 atoms, 20 k-points, spin-polarised): 56 s on 4 vCPUs (Intel Xeon)"}], "GGAs with dispersion forces": [{"method": "BEEF-vdW", "program": "VASP 6.6.1", "values": {"volume": 12.9, "a": 5.447, "b": 13.386, "c": 8.618, "β": 124.76}, "minus_measured": {"volume": 0.69, "a": 0.052, "b": 0.442, "c": 0.091, "β": -0.11}, "volume_above_measured_percent": 5.6}, {"method": "optB86b-vdW", "program": "VASP 6.6.1", "values": {"volume": 12.14, "a": 5.38, "b": 12.96, "c": 8.517, "β": 125.15}, "minus_measured": {"volume": -0.07, "a": -0.015, "b": 0.016, "c": -0.01, "β": 0.28}, "volume_above_measured_percent": -0.6}, {"method": "optB88-vdW", "program": "VASP 6.6.1", "values": {"volume": 12.26, "a": 5.397, "b": 13.041, "c": 8.528, "β": 125.18}, "minus_measured": {"volume": 0.05, "a": 0.002, "b": 0.097, "c": 0.001, "β": 0.31}, "volume_above_measured_percent": 0.4}, {"method": "PBE+D3", "program": "our DFT code", "values": {"volume": 12.09, "a": 5.37, "b": 12.986, "c": 8.49, "β": 125.24}, "minus_measured": {"volume": -0.12, "a": -0.025, "b": 0.042, "c": -0.037, "β": 0.37}, "volume_above_measured_percent": -1.0, "vCPU_hours": 0.45, "longest_run": "Our DFT code, PBE+D3 single point (40 atoms, 20 k-points, spin-polarised): 54 s on 4 vCPUs (Intel Xeon)"}, {"method": "rev-vdW-DF2", "program": "VASP 6.6.1", "values": {"volume": 12.18, "a": 5.382, "b": 13.005, "c": 8.519, "β": 125.21}, "minus_measured": {"volume": -0.03, "a": -0.013, "b": 0.061, "c": -0.008, "β": 0.34}, "volume_above_measured_percent": -0.3}, {"method": "revPBE+D3", "program": "our DFT code", "values": {"volume": 12.03, "a": 5.373, "b": 12.902, "c": 8.487, "β": 125.15}, "minus_measured": {"volume": -0.18, "a": -0.022, "b": -0.042, "c": -0.04, "β": 0.28}, "volume_above_measured_percent": -1.5, "vCPU_hours": 0.3, "longest_run": "Our DFT code, revPBE+D3 single point (40 atoms, 20 k-points, spin-polarised): 27 s on 4 vCPUs (AMD EPYC)"}, {"method": "rVV10", "program": "VASP 6.6.1", "values": {"volume": 12.44, "a": 5.426, "b": 13.128, "c": 8.553, "β": 125.24}, "minus_measured": {"volume": 0.23, "a": 0.031, "b": 0.184, "c": 0.026, "β": 0.37}, "volume_above_measured_percent": 1.8}, {"method": "vdW-DF-cx", "program": "VASP 6.6.1", "values": {"volume": 12.12, "a": 5.376, "b": 12.907, "c": 8.534, "β": 125.06}, "minus_measured": {"volume": -0.09, "a": -0.019, "b": -0.037, "c": 0.007, "β": 0.19}, "volume_above_measured_percent": -0.8}, {"method": "vdW-DF2", "program": "VASP 6.6.1", "values": {"volume": 13.13, "a": 5.499, "b": 13.481, "c": 8.648, "β": 124.98}, "minus_measured": {"volume": 0.92, "a": 0.104, "b": 0.537, "c": 0.121, "β": 0.11}, "volume_above_measured_percent": 7.5}, {"method": "vdW-DF3-opt2", "program": "VASP 6.6.1", "values": {"volume": 12.08, "a": 5.37, "b": 12.964, "c": 8.493, "β": 125.23}, "minus_measured": {"volume": -0.13, "a": -0.025, "b": 0.02, "c": -0.034, "β": 0.36}, "volume_above_measured_percent": -1.1}], "meta-GGAs": [{"method": "LAK", "program": "VASP 6.6.1", "values": {"volume": 12.57, "a": 5.443, "b": 13.161, "c": 8.528, "β": 124.61}, "minus_measured": {"volume": 0.36, "a": 0.048, "b": 0.217, "c": 0.001, "β": -0.26}, "volume_above_measured_percent": 2.9}, {"method": "MS2", "program": "VASP 6.6.1", "values": {"volume": 12.04, "a": 5.359, "b": 12.921, "c": 8.495, "β": 125.07}, "minus_measured": {"volume": -0.17, "a": -0.036, "b": -0.023, "c": -0.032, "β": 0.2}, "volume_above_measured_percent": -1.5}, {"method": "r²SCAN", "program": "our DFT code", "values": {"volume": 12.21, "a": 5.39, "b": 12.977, "c": 8.507, "β": 124.83}, "minus_measured": {"volume": 0.0, "a": -0.005, "b": 0.033, "c": -0.02, "β": -0.04}, "volume_above_measured_percent": 0.0, "vCPU_hours": 1.1, "longest_run": "Our DFT code, r²SCAN relaxation (40 atoms, 20 k-points, 9 steps): 73 s on 16 vCPUs (Intel Xeon)"}, {"method": "r²SCAN", "program": "VASP 6.6.1", "values": {"volume": 12.22, "a": 5.391, "b": 12.967, "c": 8.521, "β": 124.83}, "minus_measured": {"volume": 0.01, "a": -0.004, "b": 0.023, "c": -0.006, "β": -0.04}, "volume_above_measured_percent": 0.1}, {"method": "r²SCAN+D3", "program": "our DFT code", "values": {"volume": 11.94, "a": 5.366, "b": 12.825, "c": 8.46, "β": 124.9}, "minus_measured": {"volume": -0.27, "a": -0.029, "b": -0.119, "c": -0.067, "β": 0.03}, "volume_above_measured_percent": -2.3, "vCPU_hours": 0.42, "longest_run": "Our DFT code, r²SCAN+D3 single point with band energies (40 atoms, 20 k-points, bands at 80 k-points): 34 s on 16 vCPUs (Intel Xeon)"}, {"method": "r²SCAN+D4", "program": "our DFT code", "values": {"volume": 12.02, "a": 5.373, "b": 12.869, "c": 8.475, "β": 124.9}, "minus_measured": {"volume": -0.19, "a": -0.022, "b": -0.075, "c": -0.052, "β": 0.03}, "volume_above_measured_percent": -1.6, "vCPU_hours": 0.59, "longest_run": "Our DFT code, r²SCAN+D4 single point with band energies (40 atoms, 20 k-points, bands at 80 k-points): 37 s on 16 vCPUs (Intel Xeon)"}, {"method": "r²SCAN+rVV10", "program": "our DFT code", "values": {"volume": 11.93, "a": 5.366, "b": 12.821, "c": 8.461, "β": 124.9}, "minus_measured": {"volume": -0.28, "a": -0.029, "b": -0.123, "c": -0.066, "β": 0.03}, "volume_above_measured_percent": -2.3, "vCPU_hours": 0.61, "longest_run": "Our DFT code, r²SCAN+rVV10 relaxation (40 atoms, 20 k-points, 10 steps): 45 s on 16 vCPUs (Intel Xeon)"}, {"method": "SCAN", "program": "VASP 6.6.1", "values": {"volume": 12.09, "a": 5.375, "b": 12.936, "c": 8.475, "β": 124.85}, "minus_measured": {"volume": -0.12, "a": -0.02, "b": -0.008, "c": -0.052, "β": -0.02}, "volume_above_measured_percent": -1.0}], "functionals with a Hubbard U": [{"method": "PBE+U", "program": "our DFT code", "values": {"volume": 12.71, "a": 5.439, "b": 13.238, "c": 8.635, "β": 125.13}, "minus_measured": {"volume": 0.5, "a": 0.044, "b": 0.294, "c": 0.108, "β": 0.26}, "volume_above_measured_percent": 4.1, "vCPU_hours": 0.75, "longest_run": "Our DFT code, PBE+U single point with band energies (40 atoms, 80 k-points, bands at 15 k-points): 59 s on 16 vCPUs (Intel Xeon)"}], "hybrid functionals": [{"method": "B3LYP", "program": "our DFT code", "values": {"volume": 12.81, "a": 5.441, "b": 13.363, "c": 8.569, "β": 124.71}, "minus_measured": {"volume": 0.6, "a": 0.046, "b": 0.419, "c": 0.042, "β": -0.16}, "volume_above_measured_percent": 4.8, "vCPU_hours": 2.2, "longest_run": "Our DFT code, B3LYP relaxation (40 atoms, 6 k-points, 10 steps): 2.5 min on 16 vCPUs (Intel Xeon)"}, {"method": "HSE06", "program": "our DFT code", "values": {"volume": 12.29, "a": 5.382, "b": 13.079, "c": 8.512, "β": 124.86}, "minus_measured": {"volume": 0.08, "a": -0.013, "b": 0.135, "c": -0.015, "β": -0.01}, "volume_above_measured_percent": 0.6, "vCPU_hours": 1.9, "longest_run": "Our DFT code, HSE06 relaxation (40 atoms, 6 k-points, 8 steps): 91 s on 16 vCPUs (AMD EPYC)"}, {"method": "HSE06", "program": "VASP 6.6.1", "values": {"volume": 12.25, "a": 5.374, "b": 13.056, "c": 8.512, "β": 124.88}, "minus_measured": {"volume": 0.04, "a": -0.021, "b": 0.112, "c": -0.015, "β": 0.01}, "volume_above_measured_percent": 0.3}, {"method": "HSE06+D3", "program": "our DFT code", "values": {"volume": 11.63, "a": 5.32, "b": 12.744, "c": 8.388, "β": 125.13}, "minus_measured": {"volume": -0.58, "a": -0.075, "b": -0.2, "c": -0.139, "β": 0.26}, "volume_above_measured_percent": -4.8, "vCPU_hours": 1.8, "longest_run": "Our DFT code, HSE06+D3 relaxation (40 atoms, 6 k-points, 10 steps): 2.7 min on 16 vCPUs (Intel Xeon)"}, {"method": "HSEsol", "program": "our DFT code", "values": {"volume": 11.84, "a": 5.332, "b": 12.867, "c": 8.435, "β": 125.09}, "minus_measured": {"volume": -0.37, "a": -0.063, "b": -0.077, "c": -0.092, "β": 0.22}, "volume_above_measured_percent": -3.1, "vCPU_hours": 3.4, "longest_run": "Our DFT code, HSEsol relaxation (40 atoms, 6 k-points, 8 steps): 5.6 min on 16 vCPUs (AMD EPYC)"}, {"method": "PBE0", "program": "our DFT code", "values": {"volume": 12.28, "a": 5.382, "b": 13.076, "c": 8.51, "β": 124.87}, "minus_measured": {"volume": 0.07, "a": -0.013, "b": 0.132, "c": -0.017, "β": 0.0}, "volume_above_measured_percent": 0.6, "vCPU_hours": 1.7, "longest_run": "Our DFT code, r²SCAN single point with band energies (40 atoms, 20 k-points, bands at 81 k-points): 85 s on 16 vCPUs (Intel Xeon)"}, {"method": "r²SCAN0", "program": "our DFT code", "values": {"volume": 12.0, "a": 5.363, "b": 12.899, "c": 8.45, "β": 124.82}, "minus_measured": {"volume": -0.21, "a": -0.032, "b": -0.045, "c": -0.077, "β": -0.05}, "volume_above_measured_percent": -1.8, "vCPU_hours": 1.9, "longest_run": "Our DFT code, r²SCAN0 relaxation (40 atoms, 6 k-points, 8 steps): 2.2 min on 16 vCPUs (Intel Xeon)"}, {"method": "r²SCANh", "program": "our DFT code", "values": {"volume": 12.12, "a": 5.379, "b": 12.947, "c": 8.483, "β": 124.82}, "minus_measured": {"volume": -0.09, "a": -0.016, "b": 0.003, "c": -0.044, "β": -0.05}, "volume_above_measured_percent": -0.7, "vCPU_hours": 1.4, "longest_run": "Our DFT code, r²SCAN relaxation (40 atoms, 20 k-points, 9 steps): 73 s on 16 vCPUs (Intel Xeon)"}]}, "without_a_value": [{"methods": ["r²SCAN in ABINIT"]}, {"methods": ["revTPSS in VASP"], "why": "Our set-up doesn't run it."}, {"methods": ["r²SCAN-L in VASP"], "why": "Our set-up doesn't run it."}, {"methods": ["OFR2 in VASP"], "why": "Our set-up doesn't run it."}]}